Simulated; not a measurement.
{"formula": "CuSbS2", "space_group": "Pnma", "property": "formation and cohesive energy", "units": {"formation energy": "eV per atom", "cohesive energy": "eV per atom"}, "notes": ["A measured enthalpy of formation is usually for about 298 K, and from the elements in their standard states. It includes zero-point motion and the heat that the compound and its elements take up from 0 K, which a calculated formation energy leaves out.", "The measured volume is a single paper's, mostly at room temperature, and other papers' can differ from it by 1 or 2%.", "The starting structure is a measured one from the Crystallography Open Database, with 16 atoms in the primitive cell.", "A method without structure_from relaxed the crystal itself. Its time sums all of its runs on this crystal, with any search of magnetic orders. A method with structure_from starts from that ground state, whose runs its time leaves out, and so does one with relaxed_again_from, which then relaxes the crystal by its own method. Runs on elements and free atoms, which many crystals share, are mostly left out too. Machines differ, so like runs' times can differ severalfold. K-points are counted before symmetry."], "measured": [{"quantity": "enthalpy of formation", "value": -0.329, "conditions": "at 298 K, by electromotive force measurements, taken here to be of the form with space group Pnma", "source": "quoted by Babanly et al., Kimya Problemleri, 2024"}, {"quantity": "cohesive energy", "value": 3.32, "conditions": "as an enthalpy, which we made from the first enthalpy of formation above and the elements' measured enthalpies of atomisation at 298 K", "source": "for the elements, Cox et al., CODATA Key Values for Thermodynamics, 1989; Li, A Compendium of Geochemistry, 2000, Table I-2, mostly from the NBS tables of 1982", "remark": "Vibrations, and the free atoms' spin–orbit coupling, usually put such a value below the cohesive energy that is calculated without them, most of all with light or with heavy elements."}], "calculated": {"the local density approximation": [{"method": "LDA", "program": "our DFT code", "notes": ["Its PAW files were made for PBE, and in tests two programs' LDA formation energies typically differed by 0.01 eV per atom, and by 0.02 in oxides."], "values": {"formation energy": -0.313}, "minus_measured": {"formation energy": 0.016}, "volume_above_measured_percent": -5.9, "vCPU_hours": 0.4, "longest_run": "Our DFT code, LDA relaxation (16 atoms, 64 k-points, 12 steps): 3.7 min on 4 vCPUs (Intel Xeon)"}], "GGAs": [{"method": "BLYP", "program": "our DFT code", "values": {"formation energy": -0.252}, "minus_measured": {"formation energy": 0.077}, "volume_above_measured_percent": 16.2, "vCPU_hours": 0.49, "longest_run": "Our DFT code, BLYP relaxation (16 atoms, 56 k-points, 15 steps): 4.9 min on 4 vCPUs (Intel Xeon)"}, {"method": "PBE", "program": "VASP 6.6.1", "values": {"formation energy": -0.248}, "minus_measured": {"formation energy": 0.081}, "volume_above_measured_percent": 3.1}, {"method": "PBE", "program": "our DFT code", "values": {"formation energy": -0.253}, "minus_measured": {"formation energy": 0.076}, "volume_above_measured_percent": 3.0, "vCPU_hours": 0.24, "longest_run": "Our DFT code, PBE relaxation (16 atoms, 56 k-points, 14 steps): 84 s on 4 vCPUs (AMD EPYC)"}, {"method": "PBEsol", "program": "our DFT code", "values": {"formation energy": -0.29}, "minus_measured": {"formation energy": 0.039}, "volume_above_measured_percent": -3.4, "vCPU_hours": 0.38, "longest_run": "Our DFT code, PBEsol relaxation (16 atoms, 56 k-points, 11 steps): 3.3 min on 4 vCPUs (Intel Xeon)"}, {"method": "PBEsol", "program": "VASP 6.6.1", "values": {"formation energy": -0.284}, "minus_measured": {"formation energy": 0.045}, "volume_above_measured_percent": -3.2}, {"method": "revPBE", "program": "our DFT code", "values": {"formation energy": -0.199}, "minus_measured": {"formation energy": 0.13}, "volume_above_measured_percent": 6.5, "vCPU_hours": 0.25, "longest_run": "Our DFT code, revPBE relaxation (16 atoms, 56 k-points, 14 steps): 1.8 min on 4 vCPUs (AMD EPYC)"}, {"method": "RPBE", "program": "our DFT code", "values": {"formation energy": -0.195}, "minus_measured": {"formation energy": 0.134}, "volume_above_measured_percent": 8.2, "vCPU_hours": 0.31, "longest_run": "Our DFT code, RPBE relaxation (16 atoms, 56 k-points, 17 steps): 2.2 min on 4 vCPUs (AMD EPYC)"}], "GGAs with dispersion forces": [{"method": "BEEF-vdW", "program": "VASP 6.6.1", "values": {"formation energy": -0.258}, "minus_measured": {"formation energy": 0.071}, "volume_above_measured_percent": 7.3}, {"method": "optB86b-vdW", "program": "VASP 6.6.1", "values": {"formation energy": -0.294}, "minus_measured": {"formation energy": 0.035}, "volume_above_measured_percent": 0.2}, {"method": "optB88-vdW", "program": "VASP 6.6.1", "values": {"formation energy": -0.31}, "minus_measured": {"formation energy": 0.019}, "volume_above_measured_percent": 3.4}, {"method": "PBE+D3", "program": "our DFT code", "values": {"formation energy": -0.278}, "minus_measured": {"formation energy": 0.051}, "volume_above_measured_percent": -2.8, "vCPU_hours": 0.3, "longest_run": "Our DFT code, PBE+D3 relaxation (16 atoms, 56 k-points, 13 steps): 99 s on 4 vCPUs (AMD EPYC)"}, {"method": "rev-vdW-DF2", "program": "VASP 6.6.1", "values": {"formation energy": -0.299}, "minus_measured": {"formation energy": 0.03}, "volume_above_measured_percent": 0.8}, {"method": "revPBE+D3", "program": "our DFT code", "values": {"formation energy": -0.271}, "minus_measured": {"formation energy": 0.058}, "volume_above_measured_percent": -5.3, "vCPU_hours": 0.28, "longest_run": "Our DFT code, revPBE+D3 relaxation (16 atoms, 56 k-points, 14 steps): 1.7 min on 4 vCPUs (AMD EPYC)"}, {"method": "rVV10", "program": "VASP 6.6.1", "values": {"formation energy": -0.293}, "minus_measured": {"formation energy": 0.036}, "volume_above_measured_percent": 5.6}, {"method": "vdW-DF-cx", "program": "VASP 6.6.1", "values": {"formation energy": -0.29}, "minus_measured": {"formation energy": 0.039}, "volume_above_measured_percent": -2.0}, {"method": "vdW-DF2", "program": "VASP 6.6.1", "values": {"formation energy": -0.326}, "minus_measured": {"formation energy": 0.003}, "volume_above_measured_percent": 17.4}, {"method": "vdW-DF3-opt2", "program": "VASP 6.6.1", "values": {"formation energy": -0.303}, "minus_measured": {"formation energy": 0.026}, "volume_above_measured_percent": 0.2}], "meta-GGAs": [{"method": "LAK", "program": "VASP 6.6.1", "values": {"formation energy": -0.344}, "minus_measured": {"formation energy": -0.015}, "volume_above_measured_percent": 11.6}, {"method": "MS2", "program": "VASP 6.6.1", "values": {"formation energy": -0.215}, "minus_measured": {"formation energy": 0.114}, "volume_above_measured_percent": -1.5}, {"method": "OFR2", "program": "VASP 6.6.1", "notes": ["In our tests this functional took one or more elements, which it isn't run on, to energies that seem too low by over 0.1 eV per atom. A compound could do the same."], "values": {"formation energy": -0.282}, "minus_measured": {"formation energy": 0.047}, "volume_above_measured_percent": -1.6}, {"method": "revTPSS", "program": "VASP 6.6.1", "notes": ["In our tests this functional took one or more elements, which it isn't run on, to energies that seem too low by over 0.1 eV per atom. A compound could do the same."], "values": {"formation energy": -0.202}, "minus_measured": {"formation energy": 0.127}, "volume_above_measured_percent": -1.6}, {"method": "r²SCAN", "program": "our DFT code", "values": {"formation energy": -0.318, "cohesive energy": 3.41}, "minus_measured": {"formation energy": 0.011, "cohesive energy": 0.09}, "volume_above_measured_percent": 1.4, "vCPU_hours": 0.46, "longest_run": "Our DFT code, r²SCAN relaxation (16 atoms, 56 k-points, 13 steps): 49 s on 16 vCPUs (AMD EPYC)"}, {"method": "r²SCAN", "program": "VASP 6.6.1", "values": {"formation energy": -0.322, "cohesive energy": 3.39}, "minus_measured": {"formation energy": 0.007, "cohesive energy": 0.07}, "volume_above_measured_percent": 1.4}, {"method": "r²SCAN", "program": "ABINIT 10.8.3", "values": {"formation energy": -0.321}, "minus_measured": {"formation energy": 0.008}, "volume_above_measured_percent": 1.6}, {"method": "r²SCAN+D3", "program": "our DFT code", "values": {"formation energy": -0.32}, "minus_measured": {"formation energy": 0.009}, "volume_above_measured_percent": -1.4, "vCPU_hours": 0.54, "longest_run": "Our DFT code, r²SCAN+D3 relaxation (16 atoms, 56 k-points, 16 steps): 72 s on 16 vCPUs (AMD EPYC)"}, {"method": "r²SCAN+D4", "program": "our DFT code", "values": {"formation energy": -0.325}, "minus_measured": {"formation energy": 0.004}, "volume_above_measured_percent": -0.7, "vCPU_hours": 0.43, "longest_run": "Our DFT code, r²SCAN+D4 single point (16 atoms, 24 k-points, spin-polarised): 66 s on 4 vCPUs (Intel Xeon)"}, {"method": "r²SCAN+rVV10", "program": "our DFT code", "values": {"formation energy": -0.327, "cohesive energy": 3.6}, "minus_measured": {"formation energy": 0.002, "cohesive energy": 0.28}, "volume_above_measured_percent": -0.8, "vCPU_hours": 0.7, "longest_run": "Our DFT code, r²SCAN+rVV10 relaxation (16 atoms, 56 k-points, 14 steps): 83 s on 16 vCPUs (AMD EPYC)"}, {"method": "r²SCAN-L", "program": "VASP 6.6.1", "notes": ["In our tests this functional took one or more elements, which it isn't run on, to energies that seem too low by over 0.1 eV per atom. A compound could do the same."], "values": {"formation energy": -0.304}, "minus_measured": {"formation energy": 0.025}, "volume_above_measured_percent": 2.6}, {"method": "SCAN", "program": "VASP 6.6.1", "values": {"formation energy": -0.282}, "minus_measured": {"formation energy": 0.047}, "volume_above_measured_percent": 0.8}, {"method": "r²SCAN+rVV10, corrected for spin–orbit coupling", "program": "our DFT code", "structure_from": "r²SCAN+rVV10", "spin_orbit_shift_from": {"formation energy": "r²SCAN+rVV10+SOC in our DFT code"}, "values": {"formation energy": -0.322}, "minus_measured": {"formation energy": 0.007}, "vCPU_hours": 0.32, "longest_run": "Our DFT code, r²SCAN+rVV10+SOC single point with band energies (16 atoms, 24 k-points, bands at 15 k-points): 72 s on 16 vCPUs (Intel Xeon)"}, {"method": "r²SCAN, corrected for spin–orbit coupling", "program": "our DFT code", "structure_from": "r²SCAN", "spin_orbit_shift_from": {"formation energy": "r²SCAN+SOC in our DFT code"}, "values": {"formation energy": -0.313}, "minus_measured": {"formation energy": 0.016}, "vCPU_hours": 0.25, "longest_run": "Our DFT code, r²SCAN+SOC single point with band energies (16 atoms, 32 k-points, bands at 15 k-points): 56 s on 16 vCPUs (AMD EPYC)"}], "hybrid functionals": [{"method": "HSE06", "program": "our DFT code", "values": {"formation energy": -0.314}, "minus_measured": {"formation energy": 0.015}, "volume_above_measured_percent": 1.7, "vCPU_hours": 6.2, "longest_run": "Our DFT code, HSE06 relaxation (16 atoms, 24 k-points, 9 steps): 7.4 min on 16 vCPUs (AMD EPYC)"}, {"method": "HSE06+D3", "program": "our DFT code", "values": {"formation energy": -0.326}, "minus_measured": {"formation energy": 0.003}, "volume_above_measured_percent": -4.9, "vCPU_hours": 3.5, "longest_run": "Our DFT code, HSE06+D3 relaxation (16 atoms, 18 k-points, 9 steps): 5.8 min on 16 vCPUs (AMD EPYC)"}, {"method": "HSEsol", "program": "our DFT code", "values": {"formation energy": -0.341}, "minus_measured": {"formation energy": -0.012}, "volume_above_measured_percent": -2.7, "vCPU_hours": 5.4, "longest_run": "Our DFT code, HSEsol relaxation (16 atoms, 24 k-points, 9 steps): 7.5 min on 16 vCPUs (AMD EPYC)"}, {"method": "PBE0", "program": "our DFT code", "values": {"formation energy": -0.322}, "minus_measured": {"formation energy": 0.007}, "volume_above_measured_percent": 1.8, "vCPU_hours": 8.2, "longest_run": "Our DFT code, PBE0 relaxation (16 atoms, 24 k-points, 10 steps): 12 min on 16 vCPUs (AMD EPYC)"}, {"method": "r²SCAN0", "program": "our DFT code", "values": {"formation energy": -0.368}, "minus_measured": {"formation energy": -0.039}, "volume_above_measured_percent": 1.6, "vCPU_hours": 7.1, "longest_run": "Our DFT code, r²SCAN0 relaxation (16 atoms, 24 k-points, 9 steps): 11 min on 16 vCPUs (AMD EPYC)"}, {"method": "r²SCANh", "program": "our DFT code", "values": {"formation energy": -0.336}, "minus_measured": {"formation energy": -0.007}, "volume_above_measured_percent": 1.4, "vCPU_hours": 6.7, "longest_run": "Our DFT code, r²SCANh relaxation (16 atoms, 24 k-points, 8 steps): 9.2 min on 16 vCPUs (AMD EPYC)"}, {"method": "HSE06, corrected for spin–orbit coupling", "program": "our DFT code", "structure_from": "HSE06", "spin_orbit_shift_from": {"formation energy": "r²SCAN+SOC in our DFT code"}, "values": {"formation energy": -0.309}, "minus_measured": {"formation energy": 0.02}, "vCPU_hours": 2.1, "longest_run": "Our DFT code, HSE06+SOC single point with band energies (16 atoms, 18 k-points, bands at 2 k-points): 3.7 min on 32 vCPUs (AMD EPYC)"}]}, "without_a_value": [{"methods": ["B3LYP in our DFT code"], "why": "It ran, and gave no value of this that we count. Its report says: Elemental Sb couldn't be calculated in B3LYP, so there is no formation energy."}, {"methods": ["AM05 in VASP"], "why": "It ran, and gave no value of this that we count. Its report says: Elemental S couldn't be calculated in AM05, so there is no formation energy."}]}